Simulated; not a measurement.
{"formula": "AgGaSe2", "space_group": "I-42d", "property": "cell", "units": {"volume": "Å³ per atom", "a": "Å", "c": "Å"}, "notes": ["The measured volume is a single paper's, mostly at room temperature, and other papers' can differ from it by 1 or 2%.", "A calculated cell leaves out zero-point and thermal expansion, unless its method names them.", "The starting structure is a measured one from the Crystallography Open Database, with 8 atoms in the primitive cell.", "A method without structure_from relaxed the crystal itself. Its time sums all of its runs on this crystal, with any search of magnetic orders. A method with structure_from starts from that ground state, whose runs its time leaves out, and so does one with relaxed_again_from, which then relaxes the crystal by its own method. Runs on elements and free atoms, which many crystals share, are mostly left out too. Machines differ, so like runs' times can differ severalfold. K-points are counted before symmetry."], "measured": [{"quantity": "volume", "value": 24.26, "conditions": "at an unlisted temperature", "source": "Hahn et al., Zeitschrift für anorganische und allgemeine Chemie, 1953; COD 1509351"}, {"quantity": "a", "value": 5.973, "conditions": "at an unlisted temperature", "source": "Hahn et al., Zeitschrift für anorganische und allgemeine Chemie, 1953; COD 1509351"}, {"quantity": "c", "value": 10.88, "conditions": "at an unlisted temperature", "source": "Hahn et al., Zeitschrift für anorganische und allgemeine Chemie, 1953; COD 1509351"}], "calculated": {"the local density approximation": [{"method": "LDA", "program": "our DFT code", "values": {"volume": 23.46, "a": 5.836, "c": 11.023}, "minus_measured": {"volume": -0.8, "a": -0.137, "c": 0.143}, "volume_above_measured_percent": -3.3, "vCPU_hours": 0.17, "longest_run": "Our DFT code, LDA single point with band energies (8 atoms, 147 k-points, bands at 70 k-points): 53 s on 4 vCPUs (Intel Xeon)"}], "GGAs": [{"method": "AM05", "program": "VASP 6.6.1", "values": {"volume": 24.55, "a": 5.937, "c": 11.145}, "minus_measured": {"volume": 0.29, "a": -0.036, "c": 0.265}, "volume_above_measured_percent": 1.2}, {"method": "BLYP", "program": "our DFT code", "values": {"volume": 27.5, "a": 6.18, "c": 11.522}, "minus_measured": {"volume": 3.24, "a": 0.207, "c": 0.642}, "volume_above_measured_percent": 13.4, "vCPU_hours": 0.34, "longest_run": "Our DFT code, BLYP relaxation (8 atoms, 5×5×5 k-mesh, 6 steps): 79 s on 4 vCPUs (Intel Xeon)"}, {"method": "PBE", "program": "VASP 6.6.1", "values": {"volume": 25.77, "a": 6.053, "c": 11.252}, "minus_measured": {"volume": 1.51, "a": 0.08, "c": 0.372}, "volume_above_measured_percent": 6.2}, {"method": "PBE", "program": "our DFT code", "values": {"volume": 25.73, "a": 6.046, "c": 11.263}, "minus_measured": {"volume": 1.47, "a": 0.073, "c": 0.383}, "volume_above_measured_percent": 6.1, "vCPU_hours": 0.19, "longest_run": "Our DFT code, PBE relaxation (8 atoms, 5×5×5 k-mesh, 6 steps): 1.7 min on 4 vCPUs (Intel Xeon)"}, {"method": "PBEsol", "program": "our DFT code", "values": {"volume": 24.29, "a": 5.919, "c": 11.093}, "minus_measured": {"volume": 0.03, "a": -0.054, "c": 0.213}, "volume_above_measured_percent": 0.1, "vCPU_hours": 0.17, "longest_run": "Our DFT code, PBEsol relaxation (8 atoms, 5×5×5 k-mesh, 5 steps): 56 s on 4 vCPUs (Intel Xeon)"}, {"method": "PBEsol", "program": "VASP 6.6.1", "values": {"volume": 24.33, "a": 5.922, "c": 11.101}, "minus_measured": {"volume": 0.07, "a": -0.051, "c": 0.221}, "volume_above_measured_percent": 0.3}, {"method": "revPBE", "program": "our DFT code", "values": {"volume": 26.54, "a": 6.118, "c": 11.346}, "minus_measured": {"volume": 2.28, "a": 0.145, "c": 0.466}, "volume_above_measured_percent": 9.4, "vCPU_hours": 0.21, "longest_run": "Our DFT code, revPBE relaxation (8 atoms, 5×5×5 k-mesh, 6 steps): 54 s on 4 vCPUs (Intel Xeon)"}, {"method": "RPBE", "program": "our DFT code", "values": {"volume": 26.87, "a": 6.146, "c": 11.378}, "minus_measured": {"volume": 2.61, "a": 0.173, "c": 0.498}, "volume_above_measured_percent": 10.7, "vCPU_hours": 0.22, "longest_run": "Our DFT code, RPBE relaxation (8 atoms, 5×5×5 k-mesh, 6 steps): 54 s on 4 vCPUs (Intel Xeon)"}], "GGAs with dispersion forces": [{"method": "BEEF-vdW", "program": "VASP 6.6.1", "values": {"volume": 26.53, "a": 6.144, "c": 11.247}, "minus_measured": {"volume": 2.27, "a": 0.171, "c": 0.367}, "volume_above_measured_percent": 9.4}, {"method": "optB86b-vdW", "program": "VASP 6.6.1", "values": {"volume": 25.07, "a": 6, "c": 11.141}, "minus_measured": {"volume": 0.81, "a": 0.027, "c": 0.261}, "volume_above_measured_percent": 3.3}, {"method": "optB88-vdW", "program": "VASP 6.6.1", "values": {"volume": 25.59, "a": 6.044, "c": 11.206}, "minus_measured": {"volume": 1.33, "a": 0.071, "c": 0.326}, "volume_above_measured_percent": 5.5}, {"method": "PBE+D3", "program": "our DFT code", "values": {"volume": 24.66, "a": 5.98, "c": 11.033}, "minus_measured": {"volume": 0.4, "a": 0.007, "c": 0.153}, "volume_above_measured_percent": 1.6, "vCPU_hours": 0.17, "longest_run": "Our DFT code, PBE+D3 relaxation (8 atoms, 5×5×5 k-mesh, 5 steps): 34 s on 4 vCPUs (Intel Xeon)"}, {"method": "rev-vdW-DF2", "program": "VASP 6.6.1", "values": {"volume": 25.18, "a": 6.003, "c": 11.179}, "minus_measured": {"volume": 0.92, "a": 0.03, "c": 0.299}, "volume_above_measured_percent": 3.8}, {"method": "revPBE+D3", "program": "our DFT code", "values": {"volume": 24.32, "a": 5.982, "c": 10.872}, "minus_measured": {"volume": 0.06, "a": 0.009, "c": -0.008}, "volume_above_measured_percent": 0.2, "vCPU_hours": 0.11, "longest_run": "Our DFT code, revPBE+D3 relaxation (8 atoms, 5×5×5 k-mesh, 4 steps): 27 s on 4 vCPUs (Intel Xeon)"}, {"method": "rVV10", "program": "VASP 6.6.1", "values": {"volume": 26.13, "a": 6.082, "c": 11.303}, "minus_measured": {"volume": 1.87, "a": 0.109, "c": 0.423}, "volume_above_measured_percent": 7.7}, {"method": "vdW-DF-cx", "program": "VASP 6.6.1", "values": {"volume": 24.64, "a": 5.961, "c": 11.094}, "minus_measured": {"volume": 0.38, "a": -0.012, "c": 0.214}, "volume_above_measured_percent": 1.6}, {"method": "vdW-DF2", "program": "VASP 6.6.1", "values": {"volume": 28.31, "a": 6.266, "c": 11.538}, "minus_measured": {"volume": 4.05, "a": 0.293, "c": 0.658}, "volume_above_measured_percent": 16.7}, {"method": "vdW-DF3-opt2", "program": "VASP 6.6.1", "values": {"volume": 25.03, "a": 5.987, "c": 11.169}, "minus_measured": {"volume": 0.77, "a": 0.014, "c": 0.289}, "volume_above_measured_percent": 3.2}], "meta-GGAs": [{"method": "LAK", "program": "VASP 6.6.1", "values": {"volume": 26.4, "a": 6.165, "c": 11.113}, "minus_measured": {"volume": 2.14, "a": 0.192, "c": 0.233}, "volume_above_measured_percent": 8.8}, {"method": "MS2", "program": "VASP 6.6.1", "values": {"volume": 24.65, "a": 5.97, "c": 11.064}, "minus_measured": {"volume": 0.39, "a": -0.003, "c": 0.184}, "volume_above_measured_percent": 1.6}, {"method": "OFR2", "program": "VASP 6.6.1", "values": {"volume": 24.29, "a": 5.932, "c": 11.044}, "minus_measured": {"volume": 0.03, "a": -0.041, "c": 0.164}, "volume_above_measured_percent": 0.1}, {"method": "revTPSS", "program": "VASP 6.6.1", "values": {"volume": 24.91, "a": 6.01, "c": 11.033}, "minus_measured": {"volume": 0.65, "a": 0.037, "c": 0.153}, "volume_above_measured_percent": 2.7}, {"method": "r²SCAN", "program": "our DFT code", "values": {"volume": 24.87, "a": 6.016, "c": 10.995}, "minus_measured": {"volume": 0.61, "a": 0.043, "c": 0.115}, "volume_above_measured_percent": 2.5, "vCPU_hours": 0.13, "longest_run": "Our DFT code, r²SCAN single point (8 atoms, 75 k-points, spin-polarised): 30 s on 4 vCPUs (Intel Xeon 6975P-C)"}, {"method": "r²SCAN", "program": "VASP 6.6.1", "values": {"volume": 24.88, "a": 6.013, "c": 11.008}, "minus_measured": {"volume": 0.62, "a": 0.04, "c": 0.128}, "volume_above_measured_percent": 2.5}, {"method": "r²SCAN", "program": "ABINIT 10.8.3", "values": {"volume": 24.84, "a": 6.009, "c": 11.006}, "minus_measured": {"volume": 0.58, "a": 0.036, "c": 0.126}, "volume_above_measured_percent": 2.4}, {"method": "r²SCAN+D3", "program": "our DFT code", "values": {"volume": 24.45, "a": 5.986, "c": 10.917}, "minus_measured": {"volume": 0.19, "a": 0.013, "c": 0.037}, "volume_above_measured_percent": 0.8, "vCPU_hours": 0.17, "longest_run": "Our DFT code, r²SCAN+D3 single point with band energies (8 atoms, 147 k-points, bands at 70 k-points): 41 s on 4 vCPUs (Intel Xeon)"}, {"method": "r²SCAN+D4", "program": "our DFT code", "values": {"volume": 24.54, "a": 5.992, "c": 10.934}, "minus_measured": {"volume": 0.28, "a": 0.019, "c": 0.054}, "volume_above_measured_percent": 1.1, "vCPU_hours": 0.15, "longest_run": "Our DFT code, r²SCAN+D4 single point with band energies (8 atoms, 147 k-points, bands at 3 k-points): 29 s on 4 vCPUs (Intel Xeon)"}, {"method": "r²SCAN+rVV10", "program": "our DFT code", "values": {"volume": 24.47, "a": 5.989, "c": 10.919}, "minus_measured": {"volume": 0.21, "a": 0.016, "c": 0.039}, "volume_above_measured_percent": 0.9, "vCPU_hours": 0.27, "longest_run": "Our DFT code, r²SCAN+rVV10 relaxation (8 atoms, 5×5×5 k-mesh, 4 steps): 86 s on 4 vCPUs (Intel Xeon)"}, {"method": "r²SCAN-L", "program": "VASP 6.6.1", "values": {"volume": 25.19, "a": 6.062, "c": 10.968}, "minus_measured": {"volume": 0.93, "a": 0.089, "c": 0.088}, "volume_above_measured_percent": 3.8}, {"method": "SCAN", "program": "VASP 6.6.1", "values": {"volume": 24.7, "a": 5.981, "c": 11.047}, "minus_measured": {"volume": 0.44, "a": 0.008, "c": 0.167}, "volume_above_measured_percent": 1.8}], "hybrid functionals": [{"method": "B3LYP", "program": "our DFT code", "values": {"volume": 26.5, "a": 6.134, "c": 11.271}, "minus_measured": {"volume": 2.24, "a": 0.161, "c": 0.391}, "volume_above_measured_percent": 9.2, "vCPU_hours": 2.6, "longest_run": "Our DFT code, B3LYP single point (8 atoms, 75 k-points, spin-polarised): 3.2 min on 16 vCPUs (Intel Xeon)"}, {"method": "HSE06", "program": "our DFT code", "values": {"volume": 25.13, "a": 6.029, "c": 11.059}, "minus_measured": {"volume": 0.87, "a": 0.056, "c": 0.179}, "volume_above_measured_percent": 3.6, "vCPU_hours": 5.0, "longest_run": "Our DFT code, HSE06 single point (8 atoms, 75 k-points, spin-polarised): 6.0 min on 16 vCPUs (Intel Xeon)"}, {"method": "HSE06", "program": "VASP 6.6.1", "values": {"volume": 25.16, "a": 6.042, "c": 11.026}, "minus_measured": {"volume": 0.9, "a": 0.069, "c": 0.146}, "volume_above_measured_percent": 3.7}, {"method": "HSE06+D3", "program": "our DFT code", "values": {"volume": 23.96, "a": 5.946, "c": 10.843}, "minus_measured": {"volume": -0.3, "a": -0.027, "c": -0.037}, "volume_above_measured_percent": -1.2, "vCPU_hours": 2.8, "longest_run": "Our DFT code, HSE06+D3 single point (8 atoms, 75 k-points, spin-polarised): 3.5 min on 16 vCPUs (Intel Xeon)"}, {"method": "HSEsol", "program": "our DFT code", "values": {"volume": 24.15, "a": 5.941, "c": 10.95}, "minus_measured": {"volume": -0.11, "a": -0.032, "c": 0.07}, "volume_above_measured_percent": -0.4, "vCPU_hours": 3.5, "longest_run": "Our DFT code, HSEsol single point (8 atoms, 75 k-points, spin-polarised): 5.0 min on 16 vCPUs (Intel Xeon)"}, {"method": "PBE0", "program": "our DFT code", "values": {"volume": 25.07, "a": 6.026, "c": 11.046}, "minus_measured": {"volume": 0.81, "a": 0.053, "c": 0.166}, "volume_above_measured_percent": 3.3, "vCPU_hours": 2.7, "longest_run": "Our DFT code, PBE0 relaxation (8 atoms, 75 k-points, 4 steps): 2.8 min on 16 vCPUs (Intel Xeon)"}, {"method": "r²SCAN0", "program": "our DFT code", "values": {"volume": 24.66, "a": 6.01, "c": 10.925}, "minus_measured": {"volume": 0.4, "a": 0.037, "c": 0.045}, "volume_above_measured_percent": 1.7, "vCPU_hours": 7.0, "longest_run": "Our DFT code, r²SCAN0 relaxation (8 atoms, 75 k-points, 4 steps): 9.6 min on 16 vCPUs (Intel Xeon)"}, {"method": "r²SCANh", "program": "our DFT code", "values": {"volume": 24.8, "a": 6.012, "c": 10.978}, "minus_measured": {"volume": 0.54, "a": 0.039, "c": 0.098}, "volume_above_measured_percent": 2.2, "vCPU_hours": 2.7, "longest_run": "Our DFT code, r²SCANh single point (8 atoms, 75 k-points, spin-polarised): 3.4 min on 16 vCPUs (Intel Xeon)"}]}}